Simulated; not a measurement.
{"formula": "Cs", "space_group": "Im-3m", "property": "thermal expansion", "units": {}, "notes": ["The starting structure is a measured one from the Crystallography Open Database, with 1 atom in the primitive cell.", "A method without structure_from relaxed the crystal itself. Its time sums all of its runs on this crystal, with any search of magnetic orders. A method with structure_from starts from that ground state, whose runs its time leaves out, and so does one with relaxed_again_from, which then relaxes the crystal by its own method. Runs on elements and free atoms, which many crystals share, are mostly left out too. Machines differ, so like runs' times can differ severalfold. K-points are counted before symmetry."], "measured": [{"quantity": "Grüneisen parameter", "value": 1.14, "conditions": "from 4 K to room temperature, from the measured equation of state", "source": "Anderson and Swenson, Physical Review B, 1985"}], "calculated": {"GGAs": [{"method": "PBEsol, quasi-harmonic to first order, at 300 K, on the crystal relaxed again in that", "program": "The DFT code; the learned potential PET-OMAD; the learned potential PET-MAD; the learned potential PET-OMat", "relaxed_again_from": "r²SCAN", "calculation": "quasi-harmonic phonons", "qualified_as": {"Grüneisen parameter": "relaxed again to a volume 12% smaller than its ground state's"}, "notes": ["Learned potentials only chose its wavevectors and screened its stability."], "caution": "Some of these results are doubtful; see the notes after them.", "values": {"Grüneisen parameter": 1.17}, "minus_measured": {"Grüneisen parameter": 0.03}, "vCPU_hours": 1.8, "longest_run": "PBEsol single point (8 atoms, 48 k-points): 80 s on 4 vCPUs (Intel Xeon)", "notes_on_the_results": {"notes": ["The crystal is stable throughout the zone in the learned potential PET-MAD, on a structure that the potential relaxed and DFT didn't. But in the learned potentials PET-OMAD and PET-OMat, which relax the structure in place of DFT, the crystal gives way to a deformation that keeps its symmetry in PET-OMAD, and has an imaginary mode of 61i cm⁻¹ at rest or under a slight strain in PET-OMat.", "In our test the first-order coefficient in plain PBEsol was 14 to 24% too low for five soft metals, of the alkalis and the heaviest p elements.", "In PBEsol the crystal relaxed again to a volume 12% smaller than its ground state's. So a difference from a value for the ground state's structure may be partly the structure's."]}}], "meta-GGAs": [{"method": "r²SCAN, quasi-harmonic to first order, at 300 K", "program": "The DFT code; the learned potential PET-OMAD; the learned potential PET-MAD; the learned potential PET-OMat", "structure_from": "r²SCAN", "calculation": "quasi-harmonic phonons", "notes": ["Learned potentials only chose its wavevectors and screened its stability.", "In our test the first-order coefficient in plain r²SCAN was 14 to 32% too low for Li, Na, K, Mg and Al."], "values": {"Grüneisen parameter": 1.01}, "minus_measured": {"Grüneisen parameter": -0.13}, "vCPU_hours": 2.7, "longest_run": "r²SCAN single point (8 atoms, 36 k-points): 1.9 min on 4 vCPUs (Intel Xeon)", "notes_on_the_results": {"notes": ["The crystal is stable throughout the zone in the learned potential PET-MAD, on a structure that the potential relaxed and DFT didn't. But in the learned potentials PET-OMAD and PET-OMat, which relax the structure in place of DFT, the crystal gives way to a deformation that keeps its symmetry in PET-OMAD, and has an imaginary mode of 61i cm⁻¹ at rest or under a slight strain in PET-OMat."]}}]}, "without_a_value": [{"methods": ["quasi-harmonic phonons in a learned potential (potential: PET-MAD), on r²SCAN"], "why": "It ran, and gave no value of this that we count. Its report says: The expansion isn't settled, since some modes change so steeply with strain that the approximation fails by 300 K, as it does near a soft mode or in a very anharmonic crystal."}, {"methods": ["quasi-harmonic phonons in a learned potential (potential: PET-OMAD), on r²SCAN"], "why": "It ran, and gave no value of this that we count. Its report says: Thermal expansion, quasi-harmonic to first order, in the learned potential PET-OMAD, which learned PBEsol: not settled, since on a structure that the potential relaxed and DFT didn't, a deformation that keeps the crystal's symmetry lowers its energy, or costs next to nothing, at rest or under a slight strain."}, {"methods": ["quasi-harmonic phonons in a learned potential (potential: PET-OMat), on r²SCAN"], "why": "It ran, and gave no value of this that we count. Its report says: Thermal expansion, quasi-harmonic to first order, in the learned potential PET-OMat, which learned PBE: not settled, since on a structure that the potential relaxed and DFT didn't, the crystal's phonons, averaged over its pulls and pushes, have an imaginary mode of 61i cm⁻¹ at q = (0.50, 0.50, 0.03). It may be unstable, or turn so under a slight strain, but a potential can also invent such a mode."}]}